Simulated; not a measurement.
{"formula": "Nb3Ir", "space_group": "Pm-3n", "property": "cell", "units": {"volume": "Å³ per atom", "a": "Å"}, "notes": ["The measured volume is a single paper's, mostly at room temperature, and other papers' can differ from it by 1 or 2%.", "A calculated cell leaves out zero-point and thermal expansion, unless its method names them.", "The starting structure is a measured one from the Crystallography Open Database, with 8 atoms in the primitive cell.", "Each ground state has the lowest of a few collinear magnetic orders, which needn't be the real crystal's.", "A method without structure_from relaxed the crystal itself. Its time sums all of its runs on this crystal, with any search of magnetic orders. A method with structure_from starts from that ground state, whose runs its time leaves out, and so does one with relaxed_again_from, which then relaxes the crystal by its own method. Runs on elements and free atoms, which many crystals share, are mostly left out too. Machines differ, so like runs' times can differ severalfold. K-points are counted before symmetry."], "measured": [{"quantity": "volume", "value": 16.89, "conditions": "at an unlisted temperature", "source": "Geller et al., Journal of the American Chemical Society 77, 1502, 1955; COD 4124664"}, {"quantity": "a", "value": 5.131, "conditions": "at an unlisted temperature", "source": "Geller et al., Journal of the American Chemical Society 77, 1502, 1955; COD 4124664"}], "calculated": {"the local density approximation": [{"method": "LDA", "program": "our DFT code", "values": {"volume": 16.4, "a": 5.081}, "minus_measured": {"volume": -0.49, "a": -0.05}, "volume_above_measured_percent": -2.9, "magnetic_order": "none", "vCPU_hours": 0.059, "longest_run": "Our DFT code, LDA relaxation (8 atoms, 500 k-points, 4 steps): 11 s on 4 vCPUs (AMD EPYC)"}], "GGAs": [{"method": "AM05", "program": "VASP 6.6.1", "values": {"volume": 16.61, "a": 5.103}, "minus_measured": {"volume": -0.28, "a": -0.028}, "volume_above_measured_percent": -1.6, "magnetic_order": "none"}, {"method": "BLYP", "program": "our DFT code", "values": {"volume": 17.9, "a": 5.232}, "minus_measured": {"volume": 1.01, "a": 0.101}, "volume_above_measured_percent": 6.0, "magnetic_order": "none", "vCPU_hours": 0.15, "longest_run": "Our DFT code, BLYP single point (16 atoms, 128 k-points, spin-polarised, light settings): 39 s on 4 vCPUs (Intel Xeon)"}, {"method": "PBE", "program": "our DFT code", "values": {"volume": 17.21, "a": 5.164}, "minus_measured": {"volume": 0.32, "a": 0.033}, "volume_above_measured_percent": 1.9, "magnetic_order": "none", "vCPU_hours": 0.14, "longest_run": "Our DFT code, PBE single point (16 atoms, 128 k-points, spin-polarised, light settings): 26 s on 4 vCPUs (Intel Xeon)"}, {"method": "PBEsol", "program": "our DFT code", "values": {"volume": 16.69, "a": 5.111}, "minus_measured": {"volume": -0.2, "a": -0.02}, "volume_above_measured_percent": -1.2, "magnetic_order": "none", "vCPU_hours": 0.056, "longest_run": "Our DFT code, PBEsol relaxation (8 atoms, 7×7×7 k-mesh, 5 steps): 10 s on 4 vCPUs (Intel Xeon)"}, {"method": "revPBE", "program": "our DFT code", "values": {"volume": 17.39, "a": 5.182}, "minus_measured": {"volume": 0.5, "a": 0.051}, "volume_above_measured_percent": 3.0, "magnetic_order": "none", "vCPU_hours": 0.16, "longest_run": "Our DFT code, revPBE single point (16 atoms, 128 k-points, spin-polarised, light settings): 41 s on 4 vCPUs (Intel Xeon)"}, {"method": "RPBE", "program": "our DFT code", "values": {"volume": 17.47, "a": 5.189}, "minus_measured": {"volume": 0.58, "a": 0.058}, "volume_above_measured_percent": 3.4, "magnetic_order": "none", "vCPU_hours": 0.13, "longest_run": "Our DFT code, RPBE single point (16 atoms, 128 k-points, spin-polarised, light settings): 25 s on 4 vCPUs (Intel Xeon)"}], "GGAs with dispersion forces": [{"method": "BEEF-vdW", "program": "VASP 6.6.1", "values": {"volume": 17.28, "a": 5.171}, "minus_measured": {"volume": 0.39, "a": 0.04}, "volume_above_measured_percent": 2.4, "magnetic_order": "none"}, {"method": "optB86b-vdW", "program": "VASP 6.6.1", "values": {"volume": 16.95, "a": 5.137}, "minus_measured": {"volume": 0.06, "a": 0.006}, "volume_above_measured_percent": 0.4, "magnetic_order": "none"}, {"method": "optB88-vdW", "program": "VASP 6.6.1", "values": {"volume": 17.21, "a": 5.163}, "minus_measured": {"volume": 0.32, "a": 0.032}, "volume_above_measured_percent": 1.9, "magnetic_order": "none"}, {"method": "PBE+D3", "program": "our DFT code", "values": {"volume": 16.67, "a": 5.109}, "minus_measured": {"volume": -0.22, "a": -0.022}, "volume_above_measured_percent": -1.3, "magnetic_order": "none", "vCPU_hours": 0.079, "longest_run": "Our DFT code, PBE+D3 single point with band energies (8 atoms, 500 k-points, bands at 78 k-points): 21 s on 4 vCPUs (Intel Xeon)"}, {"method": "rev-vdW-DF2", "program": "VASP 6.6.1", "values": {"volume": 16.98, "a": 5.14}, "minus_measured": {"volume": 0.09, "a": 0.009}, "volume_above_measured_percent": 0.5, "magnetic_order": "none"}, {"method": "revPBE+D3", "program": "our DFT code", "values": {"volume": 16.38, "a": 5.08}, "minus_measured": {"volume": -0.51, "a": -0.051}, "volume_above_measured_percent": -3.0, "magnetic_order": "none", "vCPU_hours": 0.063, "longest_run": "Our DFT code, revPBE+D3 single point with band energies (8 atoms, 500 k-points, bands at 78 k-points): 15 s on 4 vCPUs (Intel Xeon)"}, {"method": "rVV10", "program": "VASP 6.6.1", "values": {"volume": 17.63, "a": 5.205}, "minus_measured": {"volume": 0.74, "a": 0.074}, "volume_above_measured_percent": 4.4, "magnetic_order": "none"}, {"method": "vdW-DF-cx", "program": "VASP 6.6.1", "values": {"volume": 16.76, "a": 5.119}, "minus_measured": {"volume": -0.13, "a": -0.012}, "volume_above_measured_percent": -0.7, "magnetic_order": "none"}, {"method": "vdW-DF2", "program": "VASP 6.6.1", "values": {"volume": 18.34, "a": 5.274}, "minus_measured": {"volume": 1.45, "a": 0.143}, "volume_above_measured_percent": 8.6, "magnetic_order": "none"}, {"method": "vdW-DF3-opt2", "program": "VASP 6.6.1", "values": {"volume": 16.93, "a": 5.136}, "minus_measured": {"volume": 0.04, "a": 0.005}, "volume_above_measured_percent": 0.3, "magnetic_order": "none"}], "meta-GGAs": [{"method": "LAK", "program": "VASP 6.6.1", "values": {"volume": 17.64, "a": 5.207}, "minus_measured": {"volume": 0.75, "a": 0.076}, "volume_above_measured_percent": 4.5, "magnetic_order": "none"}, {"method": "MS2", "program": "VASP 6.6.1", "values": {"volume": 16.83, "a": 5.125}, "minus_measured": {"volume": -0.06, "a": -0.006}, "volume_above_measured_percent": -0.4, "magnetic_order": "none"}, {"method": "revTPSS", "program": "VASP 6.6.1", "values": {"volume": 16.81, "a": 5.123}, "minus_measured": {"volume": -0.08, "a": -0.008}, "volume_above_measured_percent": -0.5, "magnetic_order": "none"}, {"method": "r²SCAN", "program": "our DFT code", "values": {"volume": 17.06, "a": 5.149}, "minus_measured": {"volume": 0.17, "a": 0.018}, "volume_above_measured_percent": 1.0, "magnetic_order": "none", "vCPU_hours": 0.086, "longest_run": "Our DFT code, r²SCAN single point (8 atoms, 686 k-points): 13 s on 4 vCPUs (AMD EPYC)"}, {"method": "r²SCAN", "program": "VASP 6.6.1", "values": {"volume": 17.06, "a": 5.149}, "minus_measured": {"volume": 0.17, "a": 0.018}, "volume_above_measured_percent": 1.1, "magnetic_order": "none"}, {"method": "r²SCAN+D3", "program": "our DFT code", "values": {"volume": 16.82, "a": 5.124}, "minus_measured": {"volume": -0.07, "a": -0.007}, "volume_above_measured_percent": -0.4, "magnetic_order": "none", "vCPU_hours": 0.077, "longest_run": "Our DFT code, r²SCAN+D3 relaxation (8 atoms, 7×7×7 k-mesh, 5 steps): 13 s on 4 vCPUs (Intel Xeon)"}, {"method": "r²SCAN+D4", "program": "our DFT code", "values": {"volume": 16.96, "a": 5.139}, "minus_measured": {"volume": 0.07, "a": 0.008}, "volume_above_measured_percent": 0.4, "magnetic_order": "none", "vCPU_hours": 0.084, "longest_run": "Our DFT code, r²SCAN+D4 single point with band energies (8 atoms, 500 k-points, bands at 78 k-points): 25 s on 4 vCPUs (Intel Xeon)"}, {"method": "r²SCAN+rVV10", "program": "our DFT code", "values": {"volume": 16.93, "a": 5.136}, "minus_measured": {"volume": 0.04, "a": 0.005}, "volume_above_measured_percent": 0.3, "magnetic_order": "none", "vCPU_hours": 0.084, "longest_run": "Our DFT code, r²SCAN+rVV10 single point (8 atoms, 256 k-points, spin-polarised, light settings): 12 s on 4 vCPUs (AMD EPYC)"}, {"method": "SCAN", "program": "VASP 6.6.1", "values": {"volume": 16.88, "a": 5.131}, "minus_measured": {"volume": -0.01, "a": 0.0}, "volume_above_measured_percent": 0.0, "magnetic_order": "none"}], "hybrid functionals": [{"method": "B3LYP", "program": "our DFT code", "values": {"volume": 17.47, "a": 5.19}, "minus_measured": {"volume": 0.58, "a": 0.059}, "volume_above_measured_percent": 3.5, "magnetic_order": "none", "vCPU_hours": 1.4, "longest_run": "Our DFT code, B3LYP relaxation (8 atoms, 5×5×5 k-mesh, 5 steps): 2.6 min on 16 vCPUs (AMD EPYC)"}, {"method": "HSE06", "program": "our DFT code", "values": {"volume": 16.88, "a": 5.13}, "minus_measured": {"volume": -0.01, "a": -0.001}, "volume_above_measured_percent": 0.0, "magnetic_order": "none", "vCPU_hours": 0.89, "longest_run": "Our DFT code, HSE06 relaxation (8 atoms, 5×5×5 k-mesh, 5 steps): 71 s on 16 vCPUs (Intel Xeon)"}, {"method": "HSE06+D3", "program": "our DFT code", "values": {"volume": 16.21, "a": 5.061}, "minus_measured": {"volume": -0.68, "a": -0.07}, "volume_above_measured_percent": -4.0, "magnetic_order": "none", "vCPU_hours": 0.95, "longest_run": "Our DFT code, HSE06+D3 relaxation (8 atoms, 5×5×5 k-mesh, 5 steps): 76 s on 16 vCPUs (AMD EPYC)"}, {"method": "HSEsol", "program": "our DFT code", "values": {"volume": 16.57, "a": 5.099}, "minus_measured": {"volume": -0.32, "a": -0.032}, "volume_above_measured_percent": -1.9, "magnetic_order": "none", "vCPU_hours": 0.93, "longest_run": "Our DFT code, HSEsol relaxation (8 atoms, 5×5×5 k-mesh, 5 steps): 79 s on 16 vCPUs (AMD EPYC)"}, {"method": "PBE0", "program": "our DFT code", "values": {"volume": 16.9, "a": 5.132}, "minus_measured": {"volume": 0.01, "a": 0.001}, "volume_above_measured_percent": 0.1, "magnetic_order": "none", "vCPU_hours": 1.2, "longest_run": "Our DFT code, PBE0 single point (8 atoms, 5×5×5 k-mesh, spin-polarised): 96 s on 16 vCPUs (Intel Xeon)"}, {"method": "r²SCAN0", "program": "our DFT code", "values": {"volume": 16.86, "a": 5.128}, "minus_measured": {"volume": -0.03, "a": -0.003}, "volume_above_measured_percent": -0.2, "magnetic_order": "ferromagnetic, too faint to trust", "vCPU_hours": 2.5, "longest_run": "Our DFT code, r²SCAN0 relaxation (8 atoms, 5×5×5 k-mesh, spin-polarised, 5 steps): 3.4 min on 16 vCPUs (AMD EPYC)"}, {"method": "r²SCANh", "program": "our DFT code", "values": {"volume": 16.99, "a": 5.142}, "minus_measured": {"volume": 0.1, "a": 0.011}, "volume_above_measured_percent": 0.6, "magnetic_order": "none", "vCPU_hours": 0.97, "longest_run": "Our DFT code, r²SCANh relaxation (8 atoms, 5×5×5 k-mesh, 4 steps): 60 s on 16 vCPUs (Intel Xeon)"}]}, "without_a_value": [{"methods": ["OFR2 in VASP"], "why": "It gave no result. The electrons did not reach self-consistency."}]}